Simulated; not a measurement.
{"formula": "Cd2GeO4", "space_group": "Pnma", "property": "cell", "units": {"volume": "Å³ per atom", "a": "Å", "b": "Å", "c": "Å"}, "notes": ["The measured volume is a single paper's, mostly at room temperature, and other papers' can differ from it by 1 or 2%.", "A calculated cell leaves out zero-point and thermal expansion, unless its method names them.", "The starting structure is a measured one from the Crystallography Open Database, with 28 atoms in the primitive cell.", "A method without structure_from relaxed the crystal itself. Its time sums all of its runs on this crystal, with any search of magnetic orders. A method with structure_from starts from that ground state, whose runs its time leaves out, and so does one with relaxed_again_from, which then relaxes the crystal by its own method. Runs on elements and free atoms, which many crystals share, are mostly left out too. Machines differ, so like runs' times can differ severalfold. K-points are counted before symmetry."], "measured": [{"quantity": "volume", "value": 13.54, "conditions": "at an unlisted temperature", "source": "Kristallografiya 17, 217, 1972; COD 1525661"}, {"quantity": "a", "value": 11.12, "conditions": "at an unlisted temperature", "source": "Kristallografiya 17, 217, 1972; COD 1525661"}, {"quantity": "b", "value": 6.57, "conditions": "at an unlisted temperature", "source": "Kristallografiya 17, 217, 1972; COD 1525661"}, {"quantity": "c", "value": 5.19, "conditions": "at an unlisted temperature", "source": "Kristallografiya 17, 217, 1972; COD 1525661"}], "calculated": {"the local density approximation": [{"method": "LDA", "program": "our DFT code", "values": {"volume": 13.17, "a": 11.013, "b": 6.489, "c": 5.16}, "minus_measured": {"volume": -0.37, "a": -0.107, "b": -0.081, "c": -0.03}, "volume_above_measured_percent": -2.7, "vCPU_hours": 0.21, "longest_run": "Our DFT code, LDA single point (28 atoms, 36 k-points, spin-polarised): 36 s on 4 vCPUs (Intel Xeon)"}], "GGAs": [{"method": "AM05", "program": "VASP 6.6.1", "values": {"volume": 13.77, "a": 11.227, "b": 6.585, "c": 5.214}, "minus_measured": {"volume": 0.23, "a": 0.107, "b": 0.015, "c": 0.024}, "volume_above_measured_percent": 1.7}, {"method": "BLYP", "program": "our DFT code", "values": {"volume": 14.84, "a": 11.534, "b": 6.756, "c": 5.333}, "minus_measured": {"volume": 1.3, "a": 0.414, "b": 0.186, "c": 0.143}, "volume_above_measured_percent": 9.6, "vCPU_hours": 0.16, "longest_run": "Our DFT code, BLYP single point (28 atoms, 24 k-points, spin-polarised): 38 s on 4 vCPUs (Intel Xeon)"}, {"method": "PBE", "program": "VASP 6.6.1", "values": {"volume": 14.32, "a": 11.382, "b": 6.675, "c": 5.277}, "minus_measured": {"volume": 0.78, "a": 0.262, "b": 0.105, "c": 0.087}, "volume_above_measured_percent": 5.7}, {"method": "PBE", "program": "our DFT code", "values": {"volume": 14.33, "a": 11.386, "b": 6.676, "c": 5.278}, "minus_measured": {"volume": 0.79, "a": 0.266, "b": 0.106, "c": 0.088}, "volume_above_measured_percent": 5.8, "vCPU_hours": 0.19, "longest_run": "Our DFT code, PBE single point (28 atoms, 108 k-points): 33 s on 4 vCPUs (Intel Xeon)"}, {"method": "PBEsol", "program": "our DFT code", "values": {"volume": 13.68, "a": 11.179, "b": 6.572, "c": 5.213}, "minus_measured": {"volume": 0.14, "a": 0.059, "b": 0.002, "c": 0.023}, "volume_above_measured_percent": 1.0, "vCPU_hours": 0.15, "longest_run": "Our DFT code, PBEsol single point (28 atoms, 24 k-points, spin-polarised): 39 s on 4 vCPUs (Intel Xeon)"}, {"method": "PBEsol", "program": "VASP 6.6.1", "values": {"volume": 13.66, "a": 11.191, "b": 6.56, "c": 5.212}, "minus_measured": {"volume": 0.12, "a": 0.071, "b": -0.01, "c": 0.022}, "volume_above_measured_percent": 0.9}, {"method": "revPBE", "program": "our DFT code", "values": {"volume": 14.73, "a": 11.518, "b": 6.738, "c": 5.315}, "minus_measured": {"volume": 1.19, "a": 0.398, "b": 0.168, "c": 0.125}, "volume_above_measured_percent": 8.8, "vCPU_hours": 0.21, "longest_run": "Our DFT code, revPBE single point (28 atoms, 108 k-points): 37 s on 4 vCPUs (Intel Xeon)"}, {"method": "RPBE", "program": "our DFT code", "values": {"volume": 14.88, "a": 11.56, "b": 6.764, "c": 5.33}, "minus_measured": {"volume": 1.34, "a": 0.44, "b": 0.194, "c": 0.14}, "volume_above_measured_percent": 9.9, "vCPU_hours": 0.17, "longest_run": "Our DFT code, RPBE single point (28 atoms, 108 k-points): 35 s on 4 vCPUs (Intel Xeon)"}], "GGAs with dispersion forces": [{"method": "BEEF-vdW", "program": "VASP 6.6.1", "values": {"volume": 14.54, "a": 11.42, "b": 6.721, "c": 5.305}, "minus_measured": {"volume": 1.0, "a": 0.3, "b": 0.151, "c": 0.115}, "volume_above_measured_percent": 7.4}, {"method": "optB86b-vdW", "program": "VASP 6.6.1", "values": {"volume": 13.89, "a": 11.208, "b": 6.615, "c": 5.246}, "minus_measured": {"volume": 0.35, "a": 0.088, "b": 0.045, "c": 0.056}, "volume_above_measured_percent": 2.6}, {"method": "optB88-vdW", "program": "VASP 6.6.1", "values": {"volume": 14.04, "a": 11.239, "b": 6.643, "c": 5.265}, "minus_measured": {"volume": 0.5, "a": 0.119, "b": 0.073, "c": 0.075}, "volume_above_measured_percent": 3.7}, {"method": "PBE+D3", "program": "our DFT code", "values": {"volume": 13.99, "a": 11.25, "b": 6.631, "c": 5.252}, "minus_measured": {"volume": 0.45, "a": 0.13, "b": 0.061, "c": 0.062}, "volume_above_measured_percent": 3.3, "vCPU_hours": 0.17, "longest_run": "Our DFT code, PBE+D3 single point (28 atoms, 24 k-points, spin-polarised): 32 s on 4 vCPUs (Intel Xeon)"}, {"method": "rev-vdW-DF2", "program": "VASP 6.6.1", "values": {"volume": 13.95, "a": 11.232, "b": 6.622, "c": 5.251}, "minus_measured": {"volume": 0.41, "a": 0.112, "b": 0.052, "c": 0.061}, "volume_above_measured_percent": 3.0}, {"method": "revPBE+D3", "program": "our DFT code", "values": {"volume": 14.04, "a": 11.247, "b": 6.646, "c": 5.26}, "minus_measured": {"volume": 0.5, "a": 0.127, "b": 0.076, "c": 0.07}, "volume_above_measured_percent": 3.7, "vCPU_hours": 0.18, "longest_run": "Our DFT code, revPBE+D3 single point (28 atoms, 24 k-points, spin-polarised): 37 s on 4 vCPUs (Intel Xeon)"}, {"method": "rVV10", "program": "VASP 6.6.1", "values": {"volume": 14.34, "a": 11.317, "b": 6.689, "c": 5.306}, "minus_measured": {"volume": 0.8, "a": 0.197, "b": 0.119, "c": 0.116}, "volume_above_measured_percent": 5.9}, {"method": "vdW-DF-cx", "program": "VASP 6.6.1", "values": {"volume": 13.74, "a": 11.166, "b": 6.587, "c": 5.229}, "minus_measured": {"volume": 0.2, "a": 0.046, "b": 0.017, "c": 0.039}, "volume_above_measured_percent": 1.4}, {"method": "vdW-DF2", "program": "VASP 6.6.1", "values": {"volume": 15.07, "a": 11.525, "b": 6.801, "c": 5.382}, "minus_measured": {"volume": 1.53, "a": 0.405, "b": 0.231, "c": 0.192}, "volume_above_measured_percent": 11.3}, {"method": "vdW-DF3-opt2", "program": "VASP 6.6.1", "values": {"volume": 13.87, "a": 11.208, "b": 6.609, "c": 5.243}, "minus_measured": {"volume": 0.33, "a": 0.088, "b": 0.039, "c": 0.053}, "volume_above_measured_percent": 2.4}], "meta-GGAs": [{"method": "LAK", "program": "VASP 6.6.1", "values": {"volume": 14.23, "a": 11.317, "b": 6.68, "c": 5.269}, "minus_measured": {"volume": 0.69, "a": 0.197, "b": 0.11, "c": 0.079}, "volume_above_measured_percent": 5.0}, {"method": "MS2", "program": "VASP 6.6.1", "values": {"volume": 13.74, "a": 11.198, "b": 6.581, "c": 5.219}, "minus_measured": {"volume": 0.2, "a": 0.078, "b": 0.011, "c": 0.029}, "volume_above_measured_percent": 1.4}, {"method": "revTPSS", "program": "VASP 6.6.1", "values": {"volume": 13.97, "a": 11.263, "b": 6.61, "c": 5.252}, "minus_measured": {"volume": 0.43, "a": 0.143, "b": 0.04, "c": 0.062}, "volume_above_measured_percent": 3.1}, {"method": "r²SCAN", "program": "our DFT code", "values": {"volume": 13.75, "a": 11.179, "b": 6.597, "c": 5.22}, "minus_measured": {"volume": 0.21, "a": 0.059, "b": 0.027, "c": 0.03}, "volume_above_measured_percent": 1.5, "vCPU_hours": 0.17, "longest_run": "Our DFT code, r²SCAN single point (28 atoms, 24 k-points, spin-polarised): 21 s on 4 vCPUs (AMD EPYC)"}, {"method": "r²SCAN", "program": "VASP 6.6.1", "values": {"volume": 13.78, "a": 11.186, "b": 6.597, "c": 5.227}, "minus_measured": {"volume": 0.24, "a": 0.066, "b": 0.027, "c": 0.037}, "volume_above_measured_percent": 1.7}, {"method": "r²SCAN", "program": "ABINIT 10.8.3", "values": {"volume": 13.78, "a": 11.195, "b": 6.596, "c": 5.227}, "minus_measured": {"volume": 0.24, "a": 0.075, "b": 0.026, "c": 0.037}, "volume_above_measured_percent": 1.8}, {"method": "r²SCAN+D3", "program": "our DFT code", "values": {"volume": 13.6, "a": 11.119, "b": 6.575, "c": 5.21}, "minus_measured": {"volume": 0.06, "a": -0.001, "b": 0.005, "c": 0.02}, "volume_above_measured_percent": 0.5, "vCPU_hours": 0.25, "longest_run": "Our DFT code, r²SCAN+D3 single point (28 atoms, 24 k-points, spin-polarised): 42 s on 4 vCPUs (Intel Xeon)"}, {"method": "r²SCAN+D4", "program": "our DFT code", "values": {"volume": 13.62, "a": 11.128, "b": 6.578, "c": 5.212}, "minus_measured": {"volume": 0.08, "a": 0.008, "b": 0.008, "c": 0.022}, "volume_above_measured_percent": 0.6, "vCPU_hours": 0.25, "longest_run": "Our DFT code, r²SCAN+D4 single point (28 atoms, 24 k-points, spin-polarised): 40 s on 4 vCPUs (Intel Xeon)"}, {"method": "r²SCAN+rVV10", "program": "our DFT code", "values": {"volume": 13.58, "a": 11.107, "b": 6.573, "c": 5.21}, "minus_measured": {"volume": 0.04, "a": -0.013, "b": 0.003, "c": 0.02}, "volume_above_measured_percent": 0.3, "vCPU_hours": 0.14, "longest_run": "Our DFT code, r²SCAN+rVV10 single point with band energies (28 atoms, 24 k-points, bands at 54 k-points): 22 s on 4 vCPUs (AMD EPYC 9R45)"}, {"method": "SCAN", "program": "VASP 6.6.1", "values": {"volume": 13.71, "a": 11.172, "b": 6.585, "c": 5.217}, "minus_measured": {"volume": 0.17, "a": 0.052, "b": 0.015, "c": 0.027}, "volume_above_measured_percent": 1.2}], "hybrid functionals": [{"method": "B3LYP", "program": "our DFT code", "values": {"volume": 14.24, "a": 11.361, "b": 6.668, "c": 5.264}, "minus_measured": {"volume": 0.7, "a": 0.241, "b": 0.098, "c": 0.074}, "volume_above_measured_percent": 5.2, "vCPU_hours": 0.95, "longest_run": "Our DFT code, B3LYP relaxation (28 atoms, 18 k-points, 6 steps): 71 s on 16 vCPUs (AMD EPYC)"}, {"method": "HSE06", "program": "our DFT code", "values": {"volume": 13.81, "a": 11.237, "b": 6.6, "c": 5.215}, "minus_measured": {"volume": 0.27, "a": 0.117, "b": 0.03, "c": 0.025}, "volume_above_measured_percent": 2.0, "vCPU_hours": 0.63, "longest_run": "Our DFT code, HSE06 relaxation (28 atoms, 18 k-points, 5 steps): 54 s on 16 vCPUs (AMD EPYC)"}, {"method": "HSE06", "program": "VASP 6.6.1", "values": {"volume": 13.81, "a": 11.241, "b": 6.602, "c": 5.21}, "minus_measured": {"volume": 0.27, "a": 0.121, "b": 0.032, "c": 0.02}, "volume_above_measured_percent": 2.0}, {"method": "HSE06+D3", "program": "our DFT code", "values": {"volume": 13.47, "a": 11.095, "b": 6.552, "c": 5.188}, "minus_measured": {"volume": -0.07, "a": -0.025, "b": -0.018, "c": -0.002}, "volume_above_measured_percent": -0.5, "vCPU_hours": 1.4, "longest_run": "Our DFT code, HSE06+D3 relaxation (28 atoms, 18 k-points, 5 steps): 2.6 min on 16 vCPUs (AMD EPYC)"}, {"method": "HSEsol", "program": "our DFT code", "values": {"volume": 13.38, "a": 11.095, "b": 6.528, "c": 5.172}, "minus_measured": {"volume": -0.16, "a": -0.025, "b": -0.042, "c": -0.018}, "volume_above_measured_percent": -1.2, "vCPU_hours": 2.3, "longest_run": "Our DFT code, HSEsol single point with band energies (28 atoms, 30 k-points, bands at 2 k-points): 4.1 min on 16 vCPUs (Intel Xeon)"}, {"method": "PBE0", "program": "our DFT code", "values": {"volume": 13.79, "a": 11.221, "b": 6.599, "c": 5.215}, "minus_measured": {"volume": 0.25, "a": 0.101, "b": 0.029, "c": 0.025}, "volume_above_measured_percent": 1.8, "vCPU_hours": 1.5, "longest_run": "Our DFT code, PBE0 relaxation (28 atoms, 18 k-points, 4 steps): 3.2 min on 16 vCPUs (AMD EPYC)"}, {"method": "r²SCAN0", "program": "our DFT code", "values": {"volume": 13.49, "a": 11.114, "b": 6.556, "c": 5.186}, "minus_measured": {"volume": -0.05, "a": -0.006, "b": -0.014, "c": -0.004}, "volume_above_measured_percent": -0.4, "vCPU_hours": 1.5, "longest_run": "Our DFT code, r²SCAN0 relaxation (28 atoms, 18 k-points, 5 steps): 2.5 min on 16 vCPUs (Intel Xeon)"}, {"method": "r²SCANh", "program": "our DFT code", "values": {"volume": 13.64, "a": 11.156, "b": 6.58, "c": 5.204}, "minus_measured": {"volume": 0.1, "a": 0.036, "b": 0.01, "c": 0.014}, "volume_above_measured_percent": 0.8, "vCPU_hours": 0.84, "longest_run": "Our DFT code, r²SCANh relaxation (28 atoms, 18 k-points, 4 steps): 86 s on 16 vCPUs (Intel Xeon)"}]}, "without_a_value": [{"methods": ["r²SCAN-L in VASP"], "why": "Our set-up doesn't run it."}, {"methods": ["OFR2 in VASP"], "why": "Our set-up doesn't run it."}]}